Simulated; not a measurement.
{"formula": "ZnS", "space_group": "P6_3mc", "property": "permittivity and refractive index", "units": {}, "notes": ["An index that is measured with visible or near-infrared light lies above its long-wavelength limit, and the more so the nearer the light is to the gap.", "The starting structure is a measured one from the Crystallography Open Database, with 4 atoms in the primitive cell.", "A method without structure_from relaxed the crystal itself. Its time sums all of its runs on this crystal, with any search of magnetic orders. A method with structure_from starts from that ground state, whose runs its time leaves out, and so does one with relaxed_again_from, which then relaxes the crystal by its own method. Runs on elements and free atoms, which many crystals share, are mostly left out too. Machines differ, so like runs' times can differ severalfold. K-points are counted before symmetry."], "caution": "Some of these results are doubtful; see the notes after them.", "measured": [{"quantity": "refractive index along c", "value": 2.288, "conditions": "for light of 1.4 μm polarised along c, at room temperature", "source": "quoted by Durvasula and Murarka, GACIAC HB-84-01, 1984"}, {"quantity": "refractive index in the basal plane", "value": 2.285, "conditions": "for light of 1.4 μm polarised in the basal plane, at room temperature", "source": "quoted by Durvasula and Murarka, GACIAC HB-84-01, 1984"}], "calculated": {"the local density approximation": [{"method": "LDA, of the electrons alone, at long wavelengths", "program": "our DFT code", "structure_from": "LDA", "calculation": "the dielectric response", "qualified_as": {"refractive index along c": "not at the measured wavelength", "refractive index in the basal plane": "not at the measured wavelength"}, "caution": "Some of these results are doubtful; see the notes after them.", "values": {"refractive index along c": 2.49, "refractive index in the basal plane": 2.46}, "vCPU_hours": 0.096, "longest_run": "Our DFT code, LDA DFPT Γ-point phonons, permittivity and Born charges with their ground state (4 atoms, 245 k-points, 384-point k-mesh for the field's response in a reduced basis): 86 s on 4 vCPUs (Intel Xeon)"}], "GGAs": [{"method": "BLYP, of the electrons alone, at long wavelengths", "program": "our DFT code", "structure_from": "BLYP", "calculation": "the dielectric response", "qualified_as": {"refractive index along c": "not at the measured wavelength", "refractive index in the basal plane": "not at the measured wavelength"}, "caution": "Some of these results are doubtful; see the notes after them.", "values": {"refractive index along c": 2.44, "refractive index in the basal plane": 2.42}, "vCPU_hours": 0.13, "longest_run": "Our DFT code, BLYP DFPT Γ-point phonons, permittivity and Born charges with their ground state (4 atoms, 245 k-points, 384-point k-mesh for the field's response in a reduced basis): 2.0 min on 4 vCPUs (Intel Xeon)"}, {"method": "PBE, of the electrons alone, at long wavelengths", "program": "our DFT code", "structure_from": "PBE", "calculation": "the dielectric response", "qualified_as": {"refractive index along c": "not at the measured wavelength", "refractive index in the basal plane": "not at the measured wavelength"}, "caution": "Some of these results are doubtful; see the notes after them.", "values": {"refractive index along c": 2.44, "refractive index in the basal plane": 2.41}, "vCPU_hours": 0.067, "longest_run": "Our DFT code, PBE DFPT Γ-point phonons, permittivity and Born charges with their ground state (4 atoms, 245 k-points, 384-point k-mesh for the field's response in a reduced basis): 60 s on 4 vCPUs (Intel Xeon)"}, {"method": "PBEsol, of the electrons alone, at long wavelengths", "program": "our DFT code", "structure_from": "PBEsol", "calculation": "the dielectric response", "qualified_as": {"refractive index along c": "not at the measured wavelength", "refractive index in the basal plane": "not at the measured wavelength"}, "caution": "Some of these results are doubtful; see the notes after them.", "values": {"refractive index along c": 2.47, "refractive index in the basal plane": 2.44}, "vCPU_hours": 0.1, "longest_run": "Our DFT code, PBEsol DFPT Γ-point phonons, permittivity and Born charges with their ground state (4 atoms, 245 k-points, 384-point k-mesh for the field's response in a reduced basis): 93 s on 4 vCPUs (Intel Xeon)"}, {"method": "revPBE, of the electrons alone, at long wavelengths", "program": "our DFT code", "structure_from": "revPBE", "calculation": "the dielectric response", "qualified_as": {"refractive index along c": "not at the measured wavelength", "refractive index in the basal plane": "not at the measured wavelength"}, "caution": "Some of these results are doubtful; see the notes after them.", "values": {"refractive index along c": 2.41, "refractive index in the basal plane": 2.39}, "vCPU_hours": 0.13, "longest_run": "Our DFT code, revPBE DFPT Γ-point phonons, permittivity and Born charges with their ground state (4 atoms, 245 k-points, 384-point k-mesh for the field's response in a reduced basis): 1.9 min on 4 vCPUs (Intel Xeon)"}, {"method": "RPBE, of the electrons alone, at long wavelengths", "program": "our DFT code", "structure_from": "RPBE", "calculation": "the dielectric response", "qualified_as": {"refractive index along c": "not at the measured wavelength", "refractive index in the basal plane": "not at the measured wavelength"}, "caution": "Some of these results are doubtful; see the notes after them.", "values": {"refractive index along c": 2.41, "refractive index in the basal plane": 2.38}, "vCPU_hours": 0.052, "longest_run": "Our DFT code, RPBE DFPT Γ-point phonons, permittivity and Born charges with their ground state (4 atoms, 245 k-points, 384-point k-mesh for the field's response in a reduced basis): 47 s on 4 vCPUs (Intel Xeon)"}], "GGAs with dispersion forces": [{"method": "PBE+D3, of the electrons alone, at long wavelengths", "program": "our DFT code", "structure_from": "PBE+D3", "calculation": "the dielectric response", "qualified_as": {"refractive index along c": "not at the measured wavelength", "refractive index in the basal plane": "not at the measured wavelength"}, "caution": "Some of these results are doubtful; see the notes after them.", "values": {"refractive index along c": 2.44, "refractive index in the basal plane": 2.41}, "vCPU_hours": 0.034, "longest_run": "Our DFT code, PBE+D3 DFPT Γ-point phonons, permittivity and Born charges with their ground state (4 atoms, 245 k-points, 384-point k-mesh for the field's response in a reduced basis): 31 s on 4 vCPUs (Intel Xeon)"}, {"method": "revPBE+D3, of the electrons alone, at long wavelengths", "program": "our DFT code", "structure_from": "revPBE+D3", "calculation": "the dielectric response", "qualified_as": {"refractive index along c": "not at the measured wavelength", "refractive index in the basal plane": "not at the measured wavelength"}, "caution": "Some of these results are doubtful; see the notes after them.", "values": {"refractive index along c": 2.42, "refractive index in the basal plane": 2.39}, "vCPU_hours": 0.11, "longest_run": "Our DFT code, revPBE+D3 DFPT Γ-point phonons, permittivity and Born charges with their ground state (4 atoms, 245 k-points, 384-point k-mesh for the field's response in a reduced basis): 1.7 min on 4 vCPUs (Intel Xeon)"}], "meta-GGAs": [{"method": "r²SCAN+D3, of the electrons alone, at long wavelengths", "program": "our DFT code", "structure_from": "r²SCAN+D3", "calculation": "the dielectric response", "qualified_as": {"refractive index along c": "not at the measured wavelength", "refractive index in the basal plane": "not at the measured wavelength"}, "caution": "Some of these results are doubtful; see the notes after them.", "values": {"refractive index along c": 2.34, "refractive index in the basal plane": 2.31}, "vCPU_hours": 0.25, "longest_run": "Our DFT code, r²SCAN+D3 DFPT Γ-point phonons, permittivity and Born charges with their ground state (4 atoms, 245 k-points, 384-point k-mesh for the field's response in a reduced basis): 3.8 min on 4 vCPUs (Intel Xeon)"}, {"method": "r²SCAN, of the electrons alone, at long wavelengths", "program": "our DFT code", "structure_from": "r²SCAN", "calculation": "the dielectric response", "qualified_as": {"refractive index along c": "not at the measured wavelength", "refractive index in the basal plane": "not at the measured wavelength"}, "values": {"refractive index along c": 2.33, "refractive index in the basal plane": 2.31}, "vCPU_hours": 0.22, "longest_run": "Our DFT code, r²SCAN DFPT Γ-point phonons, permittivity and Born charges with their ground state (4 atoms, 245 k-points, 384-point k-mesh for the field's response in a reduced basis, 2,048-point k-mesh for the sum of the electric susceptibility): 3.4 min on 4 vCPUs (Intel Xeon)"}, {"method": "r²SCAN, of the electrons alone, at long wavelengths", "program": "VASP 6.6.1", "structure_from": "r²SCAN", "calculation": "the dielectric response", "qualified_as": {"refractive index along c": "not at the measured wavelength", "refractive index in the basal plane": "not at the measured wavelength"}, "notes": ["VASP calculated the response to a field from finite fields, and the vibrations at Γ from displacements in r²SCAN, for the crystal as our DFT code relaxed it."], "values": {"refractive index along c": 2.32, "refractive index in the basal plane": 2.29}}, {"method": "r²SCAN, of the electrons alone, at long wavelengths", "program": "our DFT code", "structure_from": "r²SCAN+rVV10", "calculation": "the dielectric response", "qualified_as": {"refractive index along c": "not at the measured wavelength", "refractive index in the basal plane": "not at the measured wavelength"}, "values": {"refractive index along c": 2.34, "refractive index in the basal plane": 2.31}, "vCPU_hours": 0.31, "longest_run": "Our DFT code, r²SCAN+rVV10 finite-difference Γ-point phonons with their ground state (4 atoms, 245 k-points): 2.4 min on 4 vCPUs (Intel Xeon)"}, {"method": "r²SCAN, of the electrons alone, at long wavelengths", "program": "our DFT code", "structure_from": "r²SCAN+D4", "calculation": "the dielectric response", "qualified_as": {"refractive index along c": "not at the measured wavelength", "refractive index in the basal plane": "not at the measured wavelength"}, "values": {"refractive index along c": 2.34, "refractive index in the basal plane": 2.31}, "vCPU_hours": 0.22, "longest_run": "Our DFT code, r²SCAN DFPT permittivity and Born charges with their ground state (4 atoms, 245 k-points, 384-point k-mesh for the field's response in a reduced basis): 2.5 min on 4 vCPUs (Intel Xeon)"}], "hybrid functionals": [{"method": "B3LYP, of the electrons alone, at long wavelengths", "program": "our DFT code", "structure_from": "B3LYP", "calculation": "the dielectric response", "qualified_as": {"refractive index along c": "not at the measured wavelength", "refractive index in the basal plane": "not at the measured wavelength"}, "caution": "Some of these results are doubtful; see the notes after them.", "values": {"refractive index along c": 2.28, "refractive index in the basal plane": 2.26}, "vCPU_hours": 2.1, "longest_run": "Our DFT code, B3LYP DFPT Γ-point phonons with their ground state (4 atoms, 245 k-points): 5.8 min on 16 vCPUs (Intel Xeon)", "notes_on_the_results": {"notes": ["The field's k-mesh was a little too coarse. So the response is corrected by two thirds of the change that r²SCAN shows from that mesh to a converged one, since HSE06's electronic permittivity changed by about that share in our tests."]}}, {"method": "HSE06+D3, of the electrons alone, at long wavelengths", "program": "our DFT code", "structure_from": "HSE06+D3", "calculation": "the dielectric response", "qualified_as": {"refractive index along c": "not at the measured wavelength", "refractive index in the basal plane": "not at the measured wavelength"}, "values": {"refractive index along c": 2.28, "refractive index in the basal plane": 2.25}, "vCPU_hours": 3.1, "longest_run": "Our DFT code, HSE06 DFPT permittivity and Born charges with their ground state (4 atoms, 75 k-points, 600-point k-mesh for the field's response in a reduced basis, 32-point k-mesh for the exact exchange in that response): 6.7 min on 16 vCPUs (Intel Xeon)"}, {"method": "HSE06, of the electrons alone, at long wavelengths", "program": "our DFT code", "structure_from": "HSE06", "calculation": "the dielectric response", "qualified_as": {"refractive index along c": "not at the measured wavelength", "refractive index in the basal plane": "not at the measured wavelength"}, "values": {"refractive index along c": 2.27, "refractive index in the basal plane": 2.25}, "vCPU_hours": 3.7, "longest_run": "Our DFT code, HSE06 DFPT Γ-point phonons with their ground state (4 atoms, 245 k-points): 8.7 min on 16 vCPUs (Intel Xeon)"}, {"method": "HSEsol, of the electrons alone, at long wavelengths", "program": "our DFT code", "structure_from": "HSEsol", "calculation": "the dielectric response", "qualified_as": {"refractive index along c": "not at the measured wavelength", "refractive index in the basal plane": "not at the measured wavelength"}, "values": {"refractive index along c": 2.3, "refractive index in the basal plane": 2.28}, "vCPU_hours": 2.0, "longest_run": "Our DFT code, HSEsol DFPT permittivity and Born charges with their ground state (4 atoms, 75 k-points, 600-point k-mesh for the field's response in a reduced basis, 32-point k-mesh for the exact exchange in that response): 6.0 min on 16 vCPUs (Intel Xeon)"}, {"method": "PBE0, of the electrons alone, at long wavelengths", "program": "our DFT code", "structure_from": "PBE0", "calculation": "the dielectric response", "qualified_as": {"refractive index along c": "not at the measured wavelength", "refractive index in the basal plane": "not at the measured wavelength"}, "caution": "Some of these results are doubtful; see the notes after them.", "values": {"refractive index along c": 2.26, "refractive index in the basal plane": 2.24}, "vCPU_hours": 0.7, "longest_run": "Our DFT code, PBE0 DFPT Γ-point phonons with their ground state (4 atoms, 245 k-points): 95 s on 16 vCPUs (Intel Xeon)", "notes_on_the_results": {"notes": ["The field's k-mesh was a little too coarse. So the response is corrected by two thirds of the change that r²SCAN shows from that mesh to a converged one, since HSE06's electronic permittivity changed by about that share in our tests."]}}, {"method": "r²SCAN with independent particles and HSE06's gap, at 589 nm", "program": "our DFT code", "structure_from": "r²SCAN", "calculation": "an absorption spectrum", "qualified_as": {"refractive index": "a mean over directions; not at the measured wavelength"}, "values": {"refractive index": 2.36}, "vCPU_hours": 0.12, "longest_run": "Our DFT code, r²SCAN single point with independent-particle optics (4 atoms, 320 k-points, 16 empty bands): 68 s on 4 vCPUs (Intel Xeon)", "time_is_shared_with": ["r²SCAN with independent particles and HSE06's gap, at long wavelengths"]}, {"method": "r²SCAN with independent particles and HSE06's gap, at long wavelengths", "program": "our DFT code", "structure_from": "r²SCAN", "calculation": "an absorption spectrum", "qualified_as": {"refractive index": "a mean over directions; not at the measured wavelength"}, "values": {"refractive index": 2.28}, "vCPU_hours": 0.12, "longest_run": "Our DFT code, r²SCAN single point with independent-particle optics (4 atoms, 320 k-points, 16 empty bands): 68 s on 4 vCPUs (Intel Xeon)", "time_is_shared_with": ["r²SCAN with independent particles and HSE06's gap, at 589 nm"]}, {"method": "r²SCAN0, of the electrons alone, at long wavelengths", "program": "our DFT code", "structure_from": "r²SCAN0", "calculation": "the dielectric response", "qualified_as": {"refractive index along c": "not at the measured wavelength", "refractive index in the basal plane": "not at the measured wavelength"}, "values": {"refractive index along c": 2.22, "refractive index in the basal plane": 2.2}, "vCPU_hours": 3.5, "longest_run": "Our DFT code, r²SCAN0 DFPT Γ-point phonons with their ground state (4 atoms, 245 k-points): 6.1 min on 16 vCPUs (Intel Xeon)"}, {"method": "r²SCANh, of the electrons alone, at long wavelengths", "program": "our DFT code", "structure_from": "r²SCANh", "calculation": "the dielectric response", "qualified_as": {"refractive index along c": "not at the measured wavelength", "refractive index in the basal plane": "not at the measured wavelength"}, "caution": "Some of these results are doubtful; see the notes after them.", "values": {"refractive index along c": 2.28, "refractive index in the basal plane": 2.26}, "vCPU_hours": 2.8, "longest_run": "Our DFT code, r²SCANh DFPT permittivity and Born charges with their ground state (4 atoms, 320 k-points): 6.1 min on 16 vCPUs (Intel Xeon)", "notes_on_the_results": {"notes": ["The field's k-mesh was a little too coarse. So the response is corrected by two thirds of the change that r²SCAN shows from that mesh to a converged one, since HSE06's electronic permittivity changed by about that share in our tests."]}}]}, "notes_on_the_results": {"notes_on_several_methods": [{"methods": ["LDA, of the electrons alone, at long wavelengths", "BLYP, of the electrons alone, at long wavelengths", "PBE, of the electrons alone, at long wavelengths", "PBEsol, of the electrons alone, at long wavelengths", "revPBE, of the electrons alone, at long wavelengths", "RPBE, of the electrons alone, at long wavelengths", "PBE+D3, of the electrons alone, at long wavelengths", "revPBE+D3, of the electrons alone, at long wavelengths", "r²SCAN+D3, of the electrons alone, at long wavelengths", "r²SCAN, of the electrons alone, at long wavelengths in our DFT code, on the structure from r²SCAN"], "note": "The k-mesh may be coarse for the vibrations. It wasn't refined further, since a small error in their forces would change the static permittivity by under 4%."}]}}